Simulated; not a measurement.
{"formula": "Mn2SiO4", "space_group": "Pnma", "property": "cell", "units": {"volume": "Å³ per atom", "a": "Å", "b": "Å", "c": "Å"}, "notes": ["The measured volume is a single paper's, mostly at room temperature, and other papers' can differ from it by 1 or 2%.", "A calculated cell leaves out zero-point and thermal expansion, unless its method names them.", "The starting structure is a measured one from the Crystallography Open Database, with 28 atoms in the primitive cell.", "The ground states with a U are in PBE+U (U = 3.9 eV on Mn) and r²SCAN+U (U = 1.7 eV on Mn).", "Each ground state has the lowest of a few collinear magnetic orders, which needn't be the real crystal's.", "A method without structure_from relaxed the crystal itself. Its time sums all of its runs on this crystal, with any search of magnetic orders. A method with structure_from starts from that ground state, whose runs its time leaves out, and so does one with relaxed_again_from, which then relaxes the crystal by its own method. Runs on elements and free atoms, which many crystals share, are mostly left out too. Machines differ, so like runs' times can differ severalfold. K-points are counted before symmetry."], "caution": "Some of these results are doubtful; see the notes after them.", "measured": [{"quantity": "volume", "value": 11.62, "conditions": "at an unlisted temperature", "source": "Yamazaki and Toraya, Journal of Applied Crystallography, 1999; COD 9015849"}, {"quantity": "a", "value": 10.6, "conditions": "at an unlisted temperature", "source": "Yamazaki and Toraya, Journal of Applied Crystallography, 1999; COD 9015849"}, {"quantity": "b", "value": 6.258, "conditions": "at an unlisted temperature", "source": "Yamazaki and Toraya, Journal of Applied Crystallography, 1999; COD 9015849"}, {"quantity": "c", "value": 4.903, "conditions": "at an unlisted temperature", "source": "Yamazaki and Toraya, Journal of Applied Crystallography, 1999; COD 9015849"}], "calculated": {"learned potentials": [{"method": "PET-OMATPES (a learned potential that was trained on r²SCAN), at its own relaxed structure and not DFT's", "program": "UPET 0.3.1; MACE 0.3.16; ASE 3.30", "calculation": "a look by learned potentials", "values": {"volume": 11.51}, "minus_measured": {"volume": -0.11}, "vCPU_hours": 0.72, "longest_run": "The learned potentials MACE-MPA-0, PET-MAD, PET-OMat and PET-OMATPES, relaxation in each (70 atoms): 2.2 min on 4 vCPUs (AMD EPYC)"}], "the local density approximation": [{"method": "LDA", "program": "our DFT code", "values": {"volume": 10.81, "a": 10.247, "b": 6.122, "c": 4.826}, "minus_measured": {"volume": -0.81, "a": -0.353, "b": -0.136, "c": -0.077}, "volume_above_measured_percent": -6.9, "magnetic_order": "antiferromagnetic", "vCPU_hours": 4.4, "longest_run": "Our DFT code, LDA relaxation (28 atoms, 72 k-points, spin-polarised, 10 steps): 2.3 min on 16 vCPUs (AMD EPYC)"}], "GGAs": [{"method": "AM05", "program": "VASP 6.6.1", "values": {"volume": 11.4, "a": 10.504, "b": 6.219, "c": 4.886}, "minus_measured": {"volume": -0.22, "a": -0.096, "b": -0.039, "c": -0.017}, "volume_above_measured_percent": -1.9, "magnetic_order": "antiferromagnetic"}, {"method": "BLYP", "program": "our DFT code", "values": {"volume": 12.14, "a": 10.78, "b": 6.339, "c": 4.974}, "minus_measured": {"volume": 0.52, "a": 0.18, "b": 0.081, "c": 0.071}, "volume_above_measured_percent": 4.5, "magnetic_order": "antiferromagnetic", "vCPU_hours": 4.3, "longest_run": "Our DFT code, BLYP relaxation (28 atoms, 60 k-points, spin-polarised, 9 steps): 92 s on 16 vCPUs (AMD EPYC)"}, {"method": "PBE", "program": "VASP 6.6.1", "values": {"volume": 11.79, "a": 10.642, "b": 6.293, "c": 4.931}, "minus_measured": {"volume": 0.17, "a": 0.042, "b": 0.035, "c": 0.028}, "volume_above_measured_percent": 1.5, "magnetic_order": "antiferromagnetic"}, {"method": "PBE", "program": "our DFT code", "values": {"volume": 11.78, "a": 10.634, "b": 6.291, "c": 4.93}, "minus_measured": {"volume": 0.16, "a": 0.034, "b": 0.033, "c": 0.027}, "volume_above_measured_percent": 1.4, "magnetic_order": "antiferromagnetic", "vCPU_hours": 2.3, "longest_run": "Our DFT code, PBE relaxation (28 atoms, 36 k-points, spin-polarised, 10 steps): 1.7 min on 16 vCPUs (Intel Xeon)"}, {"method": "PBEsol", "program": "our DFT code", "values": {"volume": 11.29, "a": 10.439, "b": 6.209, "c": 4.876}, "minus_measured": {"volume": -0.33, "a": -0.161, "b": -0.049, "c": -0.027}, "volume_above_measured_percent": -2.8, "magnetic_order": "antiferromagnetic", "vCPU_hours": 3.6, "longest_run": "Our DFT code, PBEsol relaxation (28 atoms, 36 k-points, spin-polarised, 10 steps): 1.7 min on 16 vCPUs (AMD EPYC)"}, {"method": "PBEsol", "program": "VASP 6.6.1", "values": {"volume": 11.31, "a": 10.447, "b": 6.212, "c": 4.878}, "minus_measured": {"volume": -0.31, "a": -0.153, "b": -0.046, "c": -0.025}, "volume_above_measured_percent": -2.7, "magnetic_order": "antiferromagnetic"}, {"method": "revPBE", "program": "our DFT code", "values": {"volume": 12.11, "a": 10.767, "b": 6.345, "c": 4.965}, "minus_measured": {"volume": 0.49, "a": 0.167, "b": 0.087, "c": 0.062}, "volume_above_measured_percent": 4.3, "magnetic_order": "antiferromagnetic", "vCPU_hours": 2.4, "longest_run": "Our DFT code, revPBE relaxation (28 atoms, 36 k-points, spin-polarised, 11 steps): 69 s on 16 vCPUs (AMD EPYC)"}, {"method": "RPBE", "program": "our DFT code", "values": {"volume": 12.73}, "minus_measured": {"volume": 1.11}, "volume_above_measured_percent": 9.6, "magnetic_order": "antiferromagnetic", "vCPU_hours": 8.4, "longest_run": "Our DFT code, RPBE relaxation (28 atoms, 36 k-points, spin-polarised, 22 steps): 5.3 min on 16 vCPUs (AMD EPYC)", "notes_on_the_results": {"notes": ["Its relaxed structure has space group P2_12_12_1."]}}, {"method": "PBEsol, at 300 K with vibrations, on the crystal relaxed again in that", "program": "Our DFT code; the learned potential PET-OMat", "relaxed_again_from": "r²SCAN+U", "calculation": "quasi-harmonic phonons", "magnetic_order_of_its_ground_state": "antiferromagnetic", "notes": ["Learned potentials only chose its wavevectors and screened its stability."], "values": {"volume": 11.43}, "details": {"volume": "and 11.29 without them"}, "minus_measured": {"volume": -0.19}, "vCPU_hours": 18, "longest_run": "Our DFT code, PBEsol single point (56 atoms, 48 k-points, spin-polarised): 4.4 min on 16 vCPUs (AMD EPYC)"}], "GGAs with dispersion forces": [{"method": "BEEF-vdW", "program": "VASP 6.6.1", "values": {"volume": 12.02, "a": 10.757, "b": 6.302, "c": 4.967}, "minus_measured": {"volume": 0.4, "a": 0.157, "b": 0.044, "c": 0.064}, "volume_above_measured_percent": 3.5, "magnetic_order": "antiferromagnetic"}, {"method": "optB86b-vdW", "program": "VASP 6.6.1", "values": {"volume": 11.51, "a": 10.502, "b": 6.252, "c": 4.908}, "minus_measured": {"volume": -0.11, "a": -0.098, "b": -0.006, "c": 0.005}, "volume_above_measured_percent": -0.9, "magnetic_order": "antiferromagnetic"}, {"method": "optB88-vdW", "program": "VASP 6.6.1", "values": {"volume": 11.61, "a": 10.54, "b": 6.268, "c": 4.919}, "minus_measured": {"volume": -0.01, "a": -0.06, "b": 0.01, "c": 0.016}, "volume_above_measured_percent": -0.1, "magnetic_order": "antiferromagnetic"}, {"method": "PBE+D3", "program": "our DFT code", "caution": "Some of these results are doubtful; see the notes after them.", "values": {"volume": 11.46, "a": 10.482, "b": 6.247, "c": 4.9}, "minus_measured": {"volume": -0.16, "a": -0.118, "b": -0.011, "c": -0.003}, "volume_above_measured_percent": -1.4, "magnetic_order": "antiferromagnetic", "vCPU_hours": 3.7, "longest_run": "Our DFT code, PBE+D3 relaxation (28 atoms, 60 k-points, spin-polarised, 6 steps): 95 s on 16 vCPUs (Intel Xeon)"}, {"method": "rev-vdW-DF2", "program": "VASP 6.6.1", "values": {"volume": 11.54, "a": 10.517, "b": 6.255, "c": 4.91}, "minus_measured": {"volume": -0.08, "a": -0.083, "b": -0.003, "c": 0.007}, "volume_above_measured_percent": -0.7, "magnetic_order": "antiferromagnetic"}, {"method": "revPBE+D3", "program": "our DFT code", "caution": "Some of these results are doubtful; see the notes after them.", "values": {"volume": 11.46, "a": 10.461, "b": 6.255, "c": 4.903}, "minus_measured": {"volume": -0.16, "a": -0.139, "b": -0.003, "c": 0.0}, "volume_above_measured_percent": -1.4, "magnetic_order": "antiferromagnetic", "vCPU_hours": 2.1, "longest_run": "Our DFT code, revPBE+D3 relaxation (28 atoms, 36 k-points, spin-polarised, 7 steps): 58 s on 16 vCPUs (AMD EPYC)"}, {"method": "rVV10", "program": "VASP 6.6.1", "values": {"volume": 11.95}, "minus_measured": {"volume": 0.33}, "volume_above_measured_percent": 2.9, "magnetic_order": "antiferromagnetic", "notes_on_the_results": {"notes": ["Its relaxed structure has space group P2_12_12_1."]}}, {"method": "vdW-DF-cx", "program": "VASP 6.6.1", "values": {"volume": 11.43, "a": 10.473, "b": 6.24, "c": 4.897}, "minus_measured": {"volume": -0.19, "a": -0.127, "b": -0.018, "c": -0.006}, "volume_above_measured_percent": -1.6, "magnetic_order": "antiferromagnetic"}, {"method": "vdW-DF2", "program": "VASP 6.6.1", "values": {"volume": 12.28, "a": 10.787, "b": 6.373, "c": 5.002}, "minus_measured": {"volume": 0.66, "a": 0.187, "b": 0.115, "c": 0.099}, "volume_above_measured_percent": 5.7, "magnetic_order": "antiferromagnetic"}, {"method": "vdW-DF3-opt2", "program": "VASP 6.6.1", "values": {"volume": 11.46, "a": 10.488, "b": 6.243, "c": 4.903}, "minus_measured": {"volume": -0.16, "a": -0.112, "b": -0.015, "c": 0.0}, "volume_above_measured_percent": -1.3, "magnetic_order": "antiferromagnetic"}], "meta-GGAs": [{"method": "LAK", "program": "VASP 6.6.1", "values": {"volume": 11.74, "a": 10.637, "b": 6.286, "c": 4.916}, "minus_measured": {"volume": 0.12, "a": 0.037, "b": 0.028, "c": 0.013}, "volume_above_measured_percent": 1.1, "magnetic_order": "antiferromagnetic"}, {"method": "MS2", "program": "VASP 6.6.1", "values": {"volume": 11.47, "a": 10.524, "b": 6.25, "c": 4.884}, "minus_measured": {"volume": -0.15, "a": -0.076, "b": -0.008, "c": -0.019}, "volume_above_measured_percent": -1.2, "magnetic_order": "antiferromagnetic"}, {"method": "revTPSS", "program": "VASP 6.6.1", "values": {"volume": 11.54, "a": 10.524, "b": 6.258, "c": 4.906}, "minus_measured": {"volume": -0.08, "a": -0.076, "b": 0.0, "c": 0.003}, "volume_above_measured_percent": -0.7, "magnetic_order": "antiferromagnetic"}, {"method": "r²SCAN", "program": "our DFT code", "values": {"volume": 11.5, "a": 10.53, "b": 6.249, "c": 4.891}, "minus_measured": {"volume": -0.12, "a": -0.07, "b": -0.009, "c": -0.012}, "volume_above_measured_percent": -1.0, "magnetic_order": "antiferromagnetic", "vCPU_hours": 3.6, "longest_run": "Our DFT code, r²SCAN relaxation (28 atoms, 36 k-points, spin-polarised, 6 steps): 1.7 min on 16 vCPUs (Intel Xeon)"}, {"method": "r²SCAN", "program": "VASP 6.6.1", "values": {"volume": 11.51, "a": 10.535, "b": 6.25, "c": 4.893}, "minus_measured": {"volume": -0.11, "a": -0.065, "b": -0.008, "c": -0.01}, "volume_above_measured_percent": -0.9, "magnetic_order": "antiferromagnetic"}, {"method": "r²SCAN", "program": "ABINIT 10.8.3", "values": {"volume": 11.5, "a": 10.537, "b": 6.249, "c": 4.889}, "minus_measured": {"volume": -0.12, "a": -0.063, "b": -0.009, "c": -0.014}, "volume_above_measured_percent": -1.0, "magnetic_order": "antiferromagnetic"}, {"method": "r²SCAN+D3", "program": "our DFT code", "caution": "Some of these results are doubtful; see the notes after them.", "values": {"volume": 11.39, "a": 10.467, "b": 6.238, "c": 4.884}, "minus_measured": {"volume": -0.23, "a": -0.133, "b": -0.02, "c": -0.019}, "volume_above_measured_percent": -2.0, "magnetic_order": "antiferromagnetic", "vCPU_hours": 4.2, "longest_run": "Our DFT code, r²SCAN+D3 relaxation (28 atoms, 36 k-points, spin-polarised, 13 steps): 3.1 min on 16 vCPUs (Intel Xeon)"}, {"method": "r²SCAN+D4", "program": "our DFT code", "values": {"volume": 11.39, "a": 10.481, "b": 6.235, "c": 4.882}, "minus_measured": {"volume": -0.23, "a": -0.119, "b": -0.023, "c": -0.021}, "volume_above_measured_percent": -1.9, "magnetic_order": "antiferromagnetic", "vCPU_hours": 3.0, "longest_run": "Our DFT code, r²SCAN+D4 single point (56 atoms, 8 k-points, spin-polarised, light settings): 92 s on 4 vCPUs (Intel Xeon)"}, {"method": "r²SCAN+rVV10", "program": "our DFT code", "values": {"volume": 11.38, "a": 10.467, "b": 6.233, "c": 4.882}, "minus_measured": {"volume": -0.24, "a": -0.133, "b": -0.025, "c": -0.021}, "volume_above_measured_percent": -2.1, "magnetic_order": "antiferromagnetic", "vCPU_hours": 4.4, "longest_run": "Our DFT code, r²SCAN+rVV10 relaxation (28 atoms, 36 k-points, spin-polarised, 6 steps): 2.2 min on 16 vCPUs (Intel Xeon)"}, {"method": "SCAN", "program": "VASP 6.6.1", "values": {"volume": 11.42, "a": 10.5, "b": 6.239, "c": 4.88}, "minus_measured": {"volume": -0.2, "a": -0.1, "b": -0.019, "c": -0.023}, "volume_above_measured_percent": -1.7, "magnetic_order": "antiferromagnetic"}], "functionals with a Hubbard U": [{"method": "PBE+U", "program": "our DFT code", "values": {"volume": 12.13, "a": 10.794, "b": 6.336, "c": 4.967}, "minus_measured": {"volume": 0.51, "a": 0.194, "b": 0.078, "c": 0.064}, "volume_above_measured_percent": 4.4, "magnetic_order": "antiferromagnetic", "vCPU_hours": 5.8, "longest_run": "Our DFT code, PBE+U relaxation (28 atoms, 120 k-points, spin-polarised, 9 steps): 5.3 min on 16 vCPUs (AMD EPYC)"}, {"method": "r²SCAN+U", "program": "our DFT code", "values": {"volume": 11.63, "a": 10.587, "b": 6.272, "c": 4.903}, "minus_measured": {"volume": 0.01, "a": -0.013, "b": 0.014, "c": 0.0}, "volume_above_measured_percent": 0.1, "magnetic_order": "antiferromagnetic", "vCPU_hours": 4.2, "longest_run": "Our DFT code, r²SCAN+U relaxation (28 atoms, 120 k-points, spin-polarised, 6 steps): 3.5 min on 16 vCPUs (AMD EPYC)"}, {"method": "r²SCAN+U, at 300 K with vibrations", "program": "Our DFT code; the learned potential PET-OMat", "structure_from": "r²SCAN+U", "calculation": "quasi-harmonic phonons", "magnetic_order_of_its_ground_state": "antiferromagnetic", "notes": ["Learned potentials only chose its wavevectors and screened its stability."], "values": {"volume": 11.77}, "details": {"volume": "and 11.63 without them"}, "minus_measured": {"volume": 0.15}, "vCPU_hours": 20, "longest_run": "Our DFT code, r²SCAN+U single point (56 atoms, 24 k-points, spin-polarised): 4.5 min on 16 vCPUs (Intel Xeon)"}], "hybrid functionals": [{"method": "B3LYP", "program": "our DFT code", "values": {"volume": 11.88, "a": 10.707, "b": 6.302, "c": 4.93}, "minus_measured": {"volume": 0.26, "a": 0.107, "b": 0.044, "c": 0.027}, "volume_above_measured_percent": 2.3, "magnetic_order": "antiferromagnetic", "vCPU_hours": 15, "longest_run": "Our DFT code, B3LYP relaxation (28 atoms, 18 k-points, spin-polarised, 7 steps): 19 min on 16 vCPUs (AMD EPYC)"}, {"method": "HSE06", "program": "our DFT code", "values": {"volume": 11.61, "a": 10.609, "b": 6.261, "c": 4.893}, "minus_measured": {"volume": -0.01, "a": 0.009, "b": 0.003, "c": -0.01}, "volume_above_measured_percent": -0.1, "magnetic_order": "antiferromagnetic", "vCPU_hours": 12, "longest_run": "Our DFT code, HSE06 relaxation (28 atoms, 18 k-points, spin-polarised, 5 steps): 8.8 min on 16 vCPUs (AMD EPYC)"}, {"method": "HSE06+D3", "program": "our DFT code", "caution": "Some of these results are doubtful; see the notes after them.", "values": {"volume": 11.36, "a": 10.464, "b": 6.237, "c": 4.875}, "minus_measured": {"volume": -0.26, "a": -0.136, "b": -0.021, "c": -0.028}, "volume_above_measured_percent": -2.2, "magnetic_order": "antiferromagnetic", "vCPU_hours": 29, "longest_run": "Our DFT code, HSE06+D3 relaxation (28 atoms, 18 k-points, spin-polarised, 14 steps): 28 min on 16 vCPUs (Intel Xeon)"}, {"method": "HSEsol", "program": "our DFT code", "values": {"volume": 11.28, "a": 10.483, "b": 6.205, "c": 4.857}, "minus_measured": {"volume": -0.34, "a": -0.117, "b": -0.053, "c": -0.046}, "volume_above_measured_percent": -2.9, "magnetic_order": "antiferromagnetic", "vCPU_hours": 12, "longest_run": "Our DFT code, HSEsol relaxation (28 atoms, 18 k-points, spin-polarised, 5 steps): 7.1 min on 16 vCPUs (AMD EPYC)"}, {"method": "PBE0", "program": "our DFT code", "values": {"volume": 11.6, "a": 10.602, "b": 6.262, "c": 4.893}, "minus_measured": {"volume": -0.02, "a": 0.002, "b": 0.004, "c": -0.01}, "volume_above_measured_percent": -0.1, "magnetic_order": "antiferromagnetic", "vCPU_hours": 13, "longest_run": "Our DFT code, PBE0 relaxation (28 atoms, 18 k-points, spin-polarised, 6 steps): 10 min on 16 vCPUs (AMD EPYC)"}, {"method": "r²SCAN0", "program": "our DFT code", "values": {"volume": 11.43, "a": 10.528, "b": 6.236, "c": 4.874}, "minus_measured": {"volume": -0.19, "a": -0.072, "b": -0.022, "c": -0.029}, "volume_above_measured_percent": -1.6, "magnetic_order": "antiferromagnetic", "vCPU_hours": 12, "longest_run": "Our DFT code, r²SCAN0 relaxation (28 atoms, 18 k-points, spin-polarised, 5 steps): 8.4 min on 16 vCPUs (AMD EPYC)"}, {"method": "r²SCANh", "program": "our DFT code", "values": {"volume": 11.47, "a": 10.531, "b": 6.244, "c": 4.885}, "minus_measured": {"volume": -0.15, "a": -0.069, "b": -0.014, "c": -0.018}, "volume_above_measured_percent": -1.2, "magnetic_order": "antiferromagnetic", "vCPU_hours": 9.6, "longest_run": "Our DFT code, r²SCANh relaxation (28 atoms, 18 k-points, spin-polarised, 4 steps): 5.2 min on 16 vCPUs (AMD EPYC)"}]}, "without_a_value": [{"methods": ["r²SCAN-L in VASP"], "why": "Our set-up doesn't run it."}, {"methods": ["OFR2 in VASP"], "why": "Our set-up doesn't run it."}, {"methods": ["AFQMC on the volume"], "why": "Our set-up doesn't run it: As it's set up here, AFQMC walks closed shells at one k-point, so it takes only an insulator without moments, and this crystal isn't one."}], "notes_on_the_results": {"notes_on_several_methods": [{"methods": ["PBE+D3", "revPBE+D3", "r²SCAN+D3", "HSE06+D3"], "note": "D3's coefficients change steeply with this crystal's size, which may have given it a false cell, energy, modulus or magnetic order."}]}}